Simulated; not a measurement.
{"formula": "Hf", "space_group": "P6_3/mmc", "property": "sound and Debye temperature", "units": {"Debye temperature": "K"}, "notes": ["The starting structure is a measured one from the Crystallography Open Database, with 2 atoms in the primitive cell.", "A method without structure_from relaxed the crystal itself. Its time sums all of its runs on this crystal, with any search of magnetic orders. A method with structure_from starts from that ground state, whose runs its time leaves out, and so does one with relaxed_again_from, which then relaxes the crystal by its own method. Runs on elements and free atoms, which many crystals share, are mostly left out too. Machines differ, so like runs' times can differ severalfold. K-points are counted before symmetry."], "notes_on_several_methods": [{"methods": ["B3LYP, from the polycrystal's moduli", "PBE0, from the polycrystal's moduli", "r²SCAN0, from the polycrystal's moduli", "r²SCANh, from the polycrystal's moduli"], "note": "With unscreened exchange a metal's shear constants may be further off."}], "caution": "Some of these results are doubtful; see the notes after them.", "measured": [{"quantity": "Debye temperature", "value": 252, "conditions": "in the low-temperature limit", "source": "quoted by Chen and Sundman, Acta Materialia, 2001"}], "calculated": {"the local density approximation": [{"method": "LDA, from the elastic constants", "program": "our DFT code", "structure_from": "LDA", "calculation": "Christoffel's equation for sound", "values": {"Debye temperature": 234}, "minus_measured": {"Debye temperature": -18}, "vCPU_hours": 0.21, "longest_run": "Our DFT code, LDA relaxation in a fixed cell for the elastic constants (2 atoms, 11,492 k-points, 3 steps): 22 s on 16 vCPUs (AMD EPYC)"}], "GGAs": [{"method": "AM05, from the elastic constants", "program": "VASP 6.6.1", "structure_from": "AM05", "calculation": "Christoffel's equation for sound", "values": {"Debye temperature": 244}, "minus_measured": {"Debye temperature": -8}}, {"method": "BLYP, from the elastic constants", "program": "our DFT code", "structure_from": "BLYP", "calculation": "Christoffel's equation for sound", "values": {"Debye temperature": 228}, "minus_measured": {"Debye temperature": -24}, "vCPU_hours": 0.47, "longest_run": "Our DFT code, BLYP relaxation in a fixed cell for the elastic constants (2 atoms, 10,000 k-points, 4 steps): 57 s on 16 vCPUs (Intel Xeon)"}, {"method": "PBE, from the elastic constants", "program": "our DFT code", "structure_from": "PBE", "calculation": "Christoffel's equation for sound", "values": {"Debye temperature": 242}, "minus_measured": {"Debye temperature": -10}, "vCPU_hours": 0.35, "longest_run": "Our DFT code, PBE relaxation in a fixed cell for the elastic constants (2 atoms, 10,000 k-points, 3 steps): 52 s on 16 vCPUs (Intel Xeon)"}, {"method": "PBEsol, from the elastic constants", "program": "our DFT code", "structure_from": "PBEsol", "calculation": "Christoffel's equation for sound", "values": {"Debye temperature": 242}, "minus_measured": {"Debye temperature": -10}, "vCPU_hours": 0.25, "longest_run": "Our DFT code, PBEsol relaxation in a fixed cell for the elastic constants (2 atoms, 11,492 k-points, 3 steps): 28 s on 16 vCPUs (AMD EPYC)"}, {"method": "revPBE, from the elastic constants", "program": "our DFT code", "structure_from": "revPBE", "calculation": "Christoffel's equation for sound", "values": {"Debye temperature": 242}, "minus_measured": {"Debye temperature": -10}, "vCPU_hours": 0.22, "longest_run": "Our DFT code, revPBE relaxation in a fixed cell for the elastic constants (2 atoms, 10,000 k-points, 3 steps): 25 s on 16 vCPUs (AMD EPYC)"}, {"method": "RPBE, from the elastic constants", "program": "our DFT code", "structure_from": "RPBE", "calculation": "Christoffel's equation for sound", "values": {"Debye temperature": 243}, "minus_measured": {"Debye temperature": -9}, "vCPU_hours": 0.36, "longest_run": "Our DFT code, RPBE relaxation in a fixed cell for the elastic constants (2 atoms, 10,000 k-points, 3 steps): 40 s on 16 vCPUs (Intel Xeon)"}], "GGAs with dispersion forces": [{"method": "BEEF-vdW, from the elastic constants", "program": "VASP 6.6.1", "structure_from": "BEEF-vdW", "calculation": "Christoffel's equation for sound", "values": {"Debye temperature": 246}, "minus_measured": {"Debye temperature": -6}}, {"method": "optB86b-vdW, from the elastic constants", "program": "VASP 6.6.1", "structure_from": "optB86b-vdW", "calculation": "Christoffel's equation for sound", "values": {"Debye temperature": 241}, "minus_measured": {"Debye temperature": -11}}, {"method": "optB88-vdW, from the elastic constants", "program": "VASP 6.6.1", "structure_from": "optB88-vdW", "calculation": "Christoffel's equation for sound", "values": {"Debye temperature": 236}, "minus_measured": {"Debye temperature": -16}}, {"method": "PBE+D3, from the elastic constants", "program": "our DFT code", "structure_from": "PBE+D3", "calculation": "Christoffel's equation for sound", "values": {"Debye temperature": 246}, "minus_measured": {"Debye temperature": -6}, "vCPU_hours": 0.27, "longest_run": "Our DFT code, PBE+D3 relaxation in a fixed cell for the elastic constants (2 atoms, 10,816 k-points, 3 steps): 28 s on 16 vCPUs (AMD EPYC)"}, {"method": "rev-vdW-DF2, from the elastic constants", "program": "VASP 6.6.1", "structure_from": "rev-vdW-DF2", "calculation": "Christoffel's equation for sound", "values": {"Debye temperature": 239}, "minus_measured": {"Debye temperature": -13}}, {"method": "revPBE+D3, from the elastic constants", "program": "our DFT code", "structure_from": "revPBE+D3", "calculation": "Christoffel's equation for sound", "values": {"Debye temperature": 250}, "minus_measured": {"Debye temperature": -2}, "vCPU_hours": 0.24, "longest_run": "Our DFT code, revPBE+D3 relaxation in a fixed cell for the elastic constants (2 atoms, 10,816 k-points, 3 steps): 28 s on 16 vCPUs (AMD EPYC)"}, {"method": "rVV10, from the elastic constants", "program": "VASP 6.6.1", "structure_from": "rVV10", "calculation": "Christoffel's equation for sound", "values": {"Debye temperature": 243}, "minus_measured": {"Debye temperature": -9}}, {"method": "vdW-DF-cx, from the elastic constants", "program": "VASP 6.6.1", "structure_from": "vdW-DF-cx", "calculation": "Christoffel's equation for sound", "values": {"Debye temperature": 242}, "minus_measured": {"Debye temperature": -10}}, {"method": "vdW-DF2, from the elastic constants", "program": "VASP 6.6.1", "structure_from": "vdW-DF2", "calculation": "Christoffel's equation for sound", "values": {"Debye temperature": 234}, "minus_measured": {"Debye temperature": -18}}, {"method": "vdW-DF3-opt2, from the elastic constants", "program": "VASP 6.6.1", "structure_from": "vdW-DF3-opt2", "calculation": "Christoffel's equation for sound", "values": {"Debye temperature": 239}, "minus_measured": {"Debye temperature": -13}}], "meta-GGAs": [{"method": "LAK, from the elastic constants", "program": "VASP 6.6.1", "structure_from": "LAK", "calculation": "Christoffel's equation for sound", "values": {"Debye temperature": 267}, "minus_measured": {"Debye temperature": 15}}, {"method": "MS2, from the elastic constants", "program": "VASP 6.6.1", "structure_from": "MS2", "calculation": "Christoffel's equation for sound", "values": {"Debye temperature": 250}, "minus_measured": {"Debye temperature": -2}}, {"method": "OFR2, from the elastic constants", "program": "VASP 6.6.1", "structure_from": "OFR2", "calculation": "Christoffel's equation for sound", "values": {"Debye temperature": 251}, "minus_measured": {"Debye temperature": -1}}, {"method": "revTPSS, from the elastic constants", "program": "VASP 6.6.1", "structure_from": "revTPSS", "calculation": "Christoffel's equation for sound", "values": {"Debye temperature": 248}, "minus_measured": {"Debye temperature": -4}}, {"method": "r²SCAN+D3, from the elastic constants", "program": "our DFT code", "structure_from": "r²SCAN+D3", "calculation": "Christoffel's equation for sound", "values": {"Debye temperature": 256}, "minus_measured": {"Debye temperature": 4}, "vCPU_hours": 0.68, "longest_run": "Our DFT code, r²SCAN+D3 relaxation in a fixed cell for the elastic constants (2 atoms, 10,816 k-points, 3 steps): 76 s on 16 vCPUs (AMD EPYC)"}, {"method": "r²SCAN+D4, from the elastic constants", "program": "our DFT code", "structure_from": "r²SCAN+D4", "calculation": "Christoffel's equation for sound", "values": {"Debye temperature": 254}, "minus_measured": {"Debye temperature": 2}, "vCPU_hours": 0.53, "longest_run": "Our DFT code, r²SCAN+D4 relaxation in a fixed cell for the elastic constants (2 atoms, 10,816 k-points, 3 steps): 54 s on 16 vCPUs (AMD EPYC)"}, {"method": "r²SCAN+rVV10, from the elastic constants", "program": "our DFT code", "structure_from": "r²SCAN+rVV10", "calculation": "Christoffel's equation for sound", "values": {"Debye temperature": 255}, "minus_measured": {"Debye temperature": 3}, "vCPU_hours": 0.77, "longest_run": "Our DFT code, r²SCAN+rVV10 relaxation in a fixed cell for the elastic constants (2 atoms, 10,816 k-points, 3 steps): 1.8 min on 16 vCPUs (Intel Xeon)"}, {"method": "r²SCAN, from the elastic constants", "program": "our DFT code", "structure_from": "r²SCAN", "calculation": "Christoffel's equation for sound", "values": {"Debye temperature": 254}, "minus_measured": {"Debye temperature": 2}, "vCPU_hours": 1.2, "longest_run": "Our DFT code, r²SCAN relaxation in a fixed cell for the elastic constants (2 atoms, 10,816 k-points, 3 steps): 2.0 min on 16 vCPUs (AMD EPYC)"}, {"method": "r²SCAN, from the elastic constants", "program": "VASP 6.6.1", "structure_from": "r²SCAN", "calculation": "Christoffel's equation for sound", "values": {"Debye temperature": 254}, "minus_measured": {"Debye temperature": 2}}, {"method": "SCAN, from the elastic constants", "program": "VASP 6.6.1", "structure_from": "SCAN", "calculation": "Christoffel's equation for sound", "values": {"Debye temperature": 236}, "minus_measured": {"Debye temperature": -16}}], "hybrid functionals": [{"method": "B3LYP, from the polycrystal's moduli", "program": "our DFT code", "structure_from": "B3LYP", "calculation": "small strains in a hybrid", "notes": ["Our DFT code strained the relaxed crystal in B3LYP. Its stresses are corrected for a coarse k-mesh by runs of r²SCAN."], "caution": "Some of these results are doubtful; see the notes after them.", "values": {"Debye temperature": 265}, "minus_measured": {"Debye temperature": 13}, "vCPU_hours": 16, "longest_run": "Our DFT code, B3LYP relaxation in a fixed cell for the elastic constants (2 atoms, 1,152 k-points, 7 steps): 19 min on 16 vCPUs (AMD EPYC)", "notes_on_the_results": {"notes": ["With 1,764 k-points on the coarse mesh in place of 1,152, the bulk and shear moduli are 108 and 67.4 GPa, and single strains' stiffnesses move by up to 4%."]}}, {"method": "HSE06+D3, from the polycrystal's moduli", "program": "our DFT code", "structure_from": "HSE06+D3", "calculation": "small strains in HSE06", "notes": ["Our DFT code strained the relaxed crystal in HSE06+D3. Its stresses are corrected for a coarse k-mesh by runs of r²SCAN+rVV10."], "caution": "Some of these results are doubtful; see the notes after them.", "values": {"Debye temperature": 280}, "minus_measured": {"Debye temperature": 28}, "vCPU_hours": 4.5, "longest_run": "Our DFT code, HSE06+D3 relaxation in a fixed cell for the elastic constants (2 atoms, 1,152 k-points, 2 steps): 3.4 min on 16 vCPUs (AMD EPYC)", "notes_on_the_results": {"notes": ["With 1,764 k-points on the coarse mesh in place of 1,152, the bulk and shear moduli are 117 and 76.7 GPa, and single strains' stiffnesses move by up to 1%."]}}, {"method": "HSE06, from the polycrystal's moduli", "program": "our DFT code", "structure_from": "HSE06", "calculation": "small strains in HSE06", "notes": ["Our DFT code strained the relaxed crystal in HSE06. Its stresses are corrected for a coarse k-mesh by runs of r²SCAN."], "caution": "Some of these results are doubtful; see the notes after them.", "values": {"Debye temperature": 274}, "minus_measured": {"Debye temperature": 22}, "vCPU_hours": 5.1, "longest_run": "Our DFT code, HSE06 relaxation in a fixed cell for the elastic constants (2 atoms, 1,152 k-points, 3 steps): 4.2 min on 16 vCPUs (AMD EPYC)", "notes_on_the_results": {"notes": ["With 1,764 k-points on the coarse mesh in place of 1,152, the bulk and shear moduli are 111 and 71.7 GPa, and single strains' stiffnesses move by up to 2%."]}}, {"method": "HSEsol, from the polycrystal's moduli", "program": "our DFT code", "structure_from": "HSEsol", "calculation": "small strains in a hybrid", "notes": ["Our DFT code strained the relaxed crystal in HSEsol. Its stresses are corrected for a coarse k-mesh by runs of r²SCAN."], "caution": "Some of these results are doubtful; see the notes after them.", "values": {"Debye temperature": 274}, "minus_measured": {"Debye temperature": 22}, "vCPU_hours": 6.9, "longest_run": "Our DFT code, HSEsol single point for the elastic constants (2 atoms, 1,764 k-points): 5.2 min on 16 vCPUs (Intel Xeon)", "notes_on_the_results": {"notes": ["With 1,764 k-points on the coarse mesh in place of 1,152, the bulk and shear moduli are 115 and 72.6 GPa, and single strains' stiffnesses move by up to 1%."]}}, {"method": "PBE0, from the polycrystal's moduli", "program": "our DFT code", "structure_from": "PBE0", "calculation": "small strains in a hybrid", "notes": ["Our DFT code strained the relaxed crystal in PBE0. Its stresses are corrected for a coarse k-mesh by runs of r²SCAN."], "caution": "Some of these results are doubtful; see the notes after them.", "values": {"Debye temperature": 286}, "minus_measured": {"Debye temperature": 34}, "vCPU_hours": 16, "longest_run": "Our DFT code, PBE0 relaxation in a fixed cell for the elastic constants (2 atoms, 1,152 k-points, 8 steps): 21 min on 16 vCPUs (AMD EPYC)", "notes_on_the_results": {"notes": ["With 1,764 k-points on the coarse mesh in place of 1,152, the bulk and shear moduli are 113 and 77.4 GPa, and single strains' stiffnesses move by up to 6%."]}}, {"method": "r²SCAN0, from the polycrystal's moduli", "program": "our DFT code", "structure_from": "r²SCAN0", "calculation": "small strains in a hybrid", "notes": ["Our DFT code strained the relaxed crystal in r²SCAN0. Its stresses are corrected for a coarse k-mesh by runs of r²SCAN."], "caution": "Some of these results are doubtful; see the notes after them.", "values": {"Debye temperature": 291}, "minus_measured": {"Debye temperature": 39}, "vCPU_hours": 14, "longest_run": "Our DFT code, r²SCAN0 relaxation in a fixed cell for the elastic constants (2 atoms, 1,152 k-points, 8 steps): 21 min on 16 vCPUs (AMD EPYC)", "notes_on_the_results": {"notes": ["With 1,764 k-points on the coarse mesh in place of 1,152, the bulk and shear moduli are 116 and 79.4 GPa, and single strains' stiffnesses move by up to 8%."]}}, {"method": "r²SCANh, from the polycrystal's moduli", "program": "our DFT code", "structure_from": "r²SCANh", "calculation": "small strains in a hybrid", "notes": ["Our DFT code strained the relaxed crystal in r²SCANh. Its stresses are corrected for a coarse k-mesh by runs of r²SCAN."], "caution": "Some of these results are doubtful; see the notes after them.", "values": {"Debye temperature": 270}, "minus_measured": {"Debye temperature": 18}, "vCPU_hours": 10, "longest_run": "Our DFT code, r²SCANh relaxation in a fixed cell for the elastic constants (2 atoms, 1,152 k-points, 3 steps): 12 min on 16 vCPUs (AMD EPYC)", "notes_on_the_results": {"notes": ["With 1,764 k-points on the coarse mesh in place of 1,152, the bulk and shear moduli are 112 and 69.7 GPa, and single strains' stiffnesses move by up to 3%."]}}]}, "notes_on_the_results": {"notes_on_several_methods": [{"methods": ["B3LYP, from the polycrystal's moduli", "HSE06+D3, from the polycrystal's moduli", "HSE06, from the polycrystal's moduli", "HSEsol, from the polycrystal's moduli", "PBE0, from the polycrystal's moduli", "r²SCAN0, from the polycrystal's moduli", "r²SCANh, from the polycrystal's moduli"], "note": "r²SCAN has next to no gap there, so that correction is rough."}]}}